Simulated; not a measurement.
{"formula": "Sb2Se3", "space_group": "Pnma", "property": "permittivity and refractive index", "units": {}, "notes": ["An index that is measured with visible or near-infrared light lies above its long-wavelength limit, and the more so the nearer the light is to the gap.", "The starting structure is a measured one from the Crystallography Open Database, with 20 atoms in the primitive cell.", "A method without structure_from relaxed the crystal itself. Its time sums all of its runs on this crystal, with any search of magnetic orders. A method with structure_from starts from that ground state, whose runs its time leaves out, and so does one with relaxed_again_from, which then relaxes the crystal by its own method. Runs on elements and free atoms, which many crystals share, are mostly left out too. Machines differ, so like runs' times can differ severalfold. K-points are counted before symmetry."], "caution": "Some of these results are doubtful; see the notes after them.", "measured": [{"quantity": "refractive index along b", "value": 4.59, "conditions": "for light of 1,550 nm polarised along b, by ellipsometry, on an epitaxial film", "source": "Xiao et al., arXiv:2502.03818, 2025", "remark": "In this crystal's measurements, a, b and c should be those of about 11.68, 3.98 and 11.58 Å. They haven't been renamed to suit the calculated cell, which may name its axes otherwise, as may the papers."}, {"quantity": "refractive index along c", "value": 4.41, "conditions": "for light of 1,550 nm polarised along c, by ellipsometry, on an epitaxial film", "source": "Xiao et al., arXiv:2502.03818, 2025", "remark": "In this crystal's measurements, a, b and c should be those of about 11.68, 3.98 and 11.58 Å. They haven't been renamed to suit the calculated cell, which may name its axes otherwise, as may the papers."}], "calculated": {"the local density approximation": [{"method": "LDA, of the electrons alone, at long wavelengths", "program": "dft", "structure_from": "LDA", "calculation": "the dielectric response", "qualified_as": {"refractive index": "not at the measured wavelength"}, "caution": "Some of these results are doubtful; see the notes after them.", "values": {"refractive index": 4.86}, "details": {"refractive index": "a mean over directions, with 4.11 along a, 5.13 along b and 5.27 along c of the calculated Pnma cell"}, "vCPU_hours": 5.9, "longest_run": "LDA DFPT Γ-point phonons, permittivity and Born charges with their ground state (20 atoms, 84 k-points, 1,280-point k-mesh for the field's response in a reduced basis): 11 min on 32 vCPUs (AMD EPYC)", "notes_on_the_results": {"notes": ["The k-mesh may be coarse for the vibrations. It wasn't refined further, since a small error in their forces would change the static permittivity by under 4%.", "In LDA, whose gaps are usually too narrow, the least direct gap is only 0.76 eV, so the index and the figures that follow from it may be too large."]}}], "GGAs": [{"method": "BLYP, of the electrons alone, at long wavelengths", "program": "dft", "structure_from": "BLYP", "calculation": "the dielectric response", "qualified_as": {"refractive index": "not at the measured wavelength"}, "caution": "Some of these results are doubtful; see the notes after them.", "values": {"refractive index": 2.75}, "details": {"refractive index": "a mean over directions, with 1.63 along a, 3.38 along b and 2.95 along c of the calculated Pnma cell"}, "vCPU_hours": 31, "longest_run": "BLYP DFPT Γ-point phonons with their ground state (20 atoms, 108 k-points): 69 min on 16 vCPUs (Intel Xeon)", "notes_on_the_results": {"notes": ["Its relaxation moved far from the starting structure, so its bonding may differ from the real crystal's.", "In BLYP, whose gaps are usually too narrow, the least direct gap is only 1.01 eV, so the index and the figures that follow from it may be too large.", "Its layers, chains or molecules are all but unbound in this functional, so its volume probably depends on where the relaxation stopped."]}}, {"method": "PBE, of the electrons alone, at long wavelengths", "program": "dft", "structure_from": "PBE", "calculation": "the dielectric response", "qualified_as": {"refractive index": "not at the measured wavelength"}, "caution": "Some of these results are doubtful; see the notes after them.", "values": {"refractive index": 3.93}, "details": {"refractive index": "a mean over directions, with 3.07 along a, 4.35 along b and 4.26 along c of the calculated Pnma cell"}, "vCPU_hours": 7.3, "longest_run": "PBE DFPT Γ-point phonons, permittivity and Born charges with their ground state (20 atoms, 40 k-points, 960-point k-mesh for the field's response in a reduced basis): 27 min on 16 vCPUs (Intel Xeon)", "notes_on_the_results": {"notes": ["In PBE, whose gaps are usually too narrow, the least direct gap is only 0.80 eV, so the index and the figures that follow from it may be too large.", "No mean frequency of the polar vibrations is given, since the lowest vibration came out imaginary."]}}, {"method": "PBEsol, of the electrons alone, at long wavelengths", "program": "dft", "structure_from": "PBEsol", "calculation": "the dielectric response", "qualified_as": {"refractive index": "not at the measured wavelength"}, "caution": "Some of these results are doubtful; see the notes after them.", "values": {"refractive index": 4.63}, "details": {"refractive index": "a mean over directions, with 3.83 along a, 4.93 along b and 5.02 along c of the calculated Pnma cell"}, "vCPU_hours": 11, "longest_run": "PBEsol DFPT Γ-point phonons, permittivity and Born charges with their ground state (20 atoms, 84 k-points, 1,408-point k-mesh for the field's response in a reduced basis): 20 min on 32 vCPUs (AMD EPYC)", "notes_on_the_results": {"notes": ["In PBEsol, whose gaps are usually too narrow, the least direct gap is only 0.78 eV, so the index and the figures that follow from it may be too large."]}}, {"method": "PBEsol, on the structure from r²SCAN+rVV10, of the electrons alone, at long wavelengths", "program": "dft", "structure_from": "r²SCAN+rVV10", "calculation": "the electrons' response", "qualified_as": {"refractive index": "not at the measured wavelength"}, "values": {"refractive index": 4.24}, "details": {"refractive index": "a mean over directions, with 3.44 along a, 4.62 along b and 4.55 along c of the calculated Pnma cell"}, "vCPU_hours": 6.7, "longest_run": "PBEsol DFPT permittivity and Born charges with their ground state (20 atoms, 40 k-points, 1,408-point k-mesh for the field's response in a reduced basis): 12 min on 32 vCPUs (AMD EPYC)"}, {"method": "revPBE, of the electrons alone, at long wavelengths", "program": "dft", "structure_from": "revPBE", "calculation": "the dielectric response", "qualified_as": {"refractive index": "not at the measured wavelength"}, "caution": "Some of these results are doubtful; see the notes after them.", "values": {"refractive index": 2.97}, "details": {"refractive index": "a mean over directions, with 1.77 along a, 3.58 along b and 3.25 along c of the calculated Pnma cell"}, "vCPU_hours": 15, "longest_run": "revPBE DFPT Γ-point phonons, permittivity and Born charges with their ground state (20 atoms, 36 k-points, 640-point k-mesh for the field's response in a reduced basis): 55 min on 16 vCPUs (AMD EPYC)", "notes_on_the_results": {"notes": ["Its relaxation moved far from the starting structure, so its bonding may differ from the real crystal's.", "In revPBE, whose gaps are usually too narrow, the least direct gap is only 1.04 eV, so the index and the figures that follow from it may be too large.", "Its layers, chains or molecules are all but unbound in this functional, so its volume probably depends on where the relaxation stopped."]}}, {"method": "RPBE, of the electrons alone, at long wavelengths", "program": "dft", "structure_from": "RPBE", "calculation": "the dielectric response", "qualified_as": {"refractive index": "not at the measured wavelength"}, "caution": "Some of these results are doubtful; see the notes after them.", "values": {"refractive index": 3.02}, "details": {"refractive index": "a mean over directions, with 1.87 along a, 3.61 along b and 3.27 along c of the calculated Pnma cell"}, "vCPU_hours": 10.0, "longest_run": "RPBE DFPT Γ-point phonons, permittivity and Born charges with their ground state (20 atoms, 32 k-points, 512-point k-mesh for the field's response in a reduced basis): 19 min on 32 vCPUs (AMD EPYC)", "notes_on_the_results": {"notes": ["Its relaxation moved far from the starting structure, so its bonding may differ from the real crystal's.", "In RPBE, whose gaps are usually too narrow, the least direct gap is only 1.06 eV, so the index and the figures that follow from it may be too large.", "No mean frequency of the polar vibrations is given, since the lowest vibration came out imaginary.", "Its layers, chains or molecules are all but unbound in this functional, so its volume probably depends on where the relaxation stopped."]}}], "GGAs with dispersion forces": [{"method": "PBE+D3, of the electrons alone, at long wavelengths", "program": "dft", "structure_from": "PBE+D3", "calculation": "the dielectric response", "qualified_as": {"refractive index": "not at the measured wavelength"}, "caution": "Some of these results are doubtful; see the notes after them.", "values": {"refractive index": 4.64}, "details": {"refractive index": "a mean over directions, with 3.9 along a, 4.9 along b and 5.03 along c of the calculated Pnma cell"}, "vCPU_hours": 8.9, "longest_run": "PBE+D3 DFPT Γ-point phonons, permittivity and Born charges with their ground state (20 atoms, 40 k-points, 1,280-point k-mesh for the field's response in a reduced basis): 17 min on 32 vCPUs (Intel Xeon)", "notes_on_the_results": {"notes": ["In PBE+D3, whose gaps are usually too narrow, the least direct gap is only 0.84 eV, so the index and the figures that follow from it may be too large."]}}, {"method": "revPBE+D3, of the electrons alone, at long wavelengths", "program": "dft", "structure_from": "revPBE+D3", "calculation": "the dielectric response", "qualified_as": {"refractive index": "not at the measured wavelength"}, "caution": "Some of these results are doubtful; see the notes after them.", "values": {"refractive index": 4.85}, "details": {"refractive index": "a mean over directions, with 4.2 along a, 5.05 along b and 5.23 along c of the calculated Pnma cell"}, "vCPU_hours": 3.4, "longest_run": "revPBE+D3 DFPT Γ-point phonons, permittivity and Born charges with their ground state (20 atoms, 60 k-points, 1,280-point k-mesh for the field's response in a reduced basis): 6.3 min on 32 vCPUs (AMD EPYC)", "notes_on_the_results": {"notes": ["The k-mesh may be coarse for the vibrations. It wasn't refined further, since a small error in their forces would change the static permittivity by under 4%.", "In revPBE+D3, whose gaps are usually too narrow, the least direct gap is only 0.81 eV, so the index and the figures that follow from it may be too large."]}}], "meta-GGAs": [{"method": "r²SCAN with spin–orbit coupling, by independent particles and with the shift to HSE06's gap, at long wavelengths", "program": "dft", "structure_from": "r²SCAN+rVV10", "calculation": "an absorption spectrum with spin–orbit coupling", "qualified_as": {"refractive index": "a mean over directions; not at the measured wavelength"}, "values": {"refractive index": 3.92}, "vCPU_hours": 87, "longest_run": "r²SCAN+SOC single point with independent-particle optics (20 atoms, 24 k-points, 648-point k-mesh for the optics, 198 empty bands): 1.8 h on 32 vCPUs (Intel Xeon)"}, {"method": "r²SCAN+D3, of the electrons alone, at long wavelengths", "program": "dft", "structure_from": "r²SCAN+D3", "calculation": "the dielectric response", "qualified_as": {"refractive index": "not at the measured wavelength"}, "caution": "Some of these results are doubtful; see the notes after them.", "values": {"refractive index": 3.87}, "details": {"refractive index": "a mean over directions, with 3.14 along a, 4.25 along b and 4.13 along c of the calculated Pnma cell"}, "vCPU_hours": 13, "longest_run": "r²SCAN+D3 DFPT Γ-point phonons, permittivity and Born charges with their ground state (20 atoms, 40 k-points, 960-point k-mesh for the field's response in a reduced basis): 50 min on 16 vCPUs (Intel Xeon)", "notes_on_the_results": {"notes": ["In r²SCAN+D3, whose gaps are usually too narrow, the least direct gap is only 1.16 eV, so the index and the figures that follow from it may be too large."]}}, {"method": "r²SCAN+rVV10 with independent particles and r²SCAN+rVV10's gap, at long wavelengths", "program": "dft", "structure_from": "r²SCAN+rVV10", "calculation": "an absorption spectrum", "qualified_as": {"refractive index": "a mean over directions; not at the measured wavelength"}, "values": {"refractive index": 4.08}, "vCPU_hours": 1.5, "longest_run": "r²SCAN+rVV10 single point with independent-particle optics (20 atoms, 32 k-points, 99 empty bands): 21 min on 4 vCPUs (Intel Xeon)"}, {"method": "r²SCAN, of the electrons alone, at long wavelengths", "program": "dft", "structure_from": "r²SCAN+rVV10", "calculation": "the dielectric response", "qualified_as": {"refractive index": "not at the measured wavelength"}, "caution": "Some of these results are doubtful; see the notes after them.", "values": {"refractive index": 3.88}, "details": {"refractive index": "a mean over directions, with 3.14 along a, 4.25 along b and 4.14 along c of the calculated Pnma cell"}, "vCPU_hours": 18, "longest_run": "r²SCAN+rVV10 finite-difference Γ-point phonons with their ground state (20 atoms, 162 k-points): 41 min on 16 vCPUs (AMD EPYC)", "notes_on_the_results": {"notes": ["In r²SCAN, whose gaps are usually too narrow, the least direct gap is only 1.14 eV, so the index and the figures that follow from it may be too large."]}}, {"method": "r²SCAN, of the electrons alone, at long wavelengths", "program": "dft", "structure_from": "r²SCAN", "calculation": "the dielectric response", "qualified_as": {"refractive index": "not at the measured wavelength"}, "caution": "Some of these results are doubtful; see the notes after them.", "values": {"refractive index": 3.6}, "details": {"refractive index": "a mean over directions, with 2.87 along a, 4.03 along b and 3.81 along c of the calculated Pnma cell"}, "vCPU_hours": 6.0, "longest_run": "r²SCAN DFPT Γ-point phonons, permittivity and Born charges with their ground state (20 atoms, 40 k-points, 576-point k-mesh for the field's response in a reduced basis): 22 min on 16 vCPUs (AMD EPYC)", "notes_on_the_results": {"notes": ["In r²SCAN, whose gaps are usually too narrow, the least direct gap is only 1.21 eV, so the index and the figures that follow from it may be too large."]}}, {"method": "r²SCAN, of the electrons alone, at long wavelengths", "program": "dft", "structure_from": "r²SCAN+D4", "calculation": "the dielectric response", "qualified_as": {"refractive index": "not at the measured wavelength"}, "caution": "Some of these results are doubtful; see the notes after them.", "values": {"refractive index": 3.81}, "details": {"refractive index": "a mean over directions, with 3.07 along a, 4.2 along b and 4.06 along c of the calculated Pnma cell"}, "vCPU_hours": 10, "longest_run": "r²SCAN+D4 finite-difference Γ-point phonons with their ground state (20 atoms, 162 k-points): 19 min on 16 vCPUs (Intel Xeon)", "notes_on_the_results": {"notes": ["In r²SCAN, whose gaps are usually too narrow, the least direct gap is only 1.17 eV, so the index and the figures that follow from it may be too large."]}}, {"method": "r²SCAN, on the structure from r²SCAN+rVV10, of the electrons alone, at long wavelengths", "program": "dft", "structure_from": "r²SCAN+rVV10", "calculation": "the electrons' response", "qualified_as": {"refractive index": "not at the measured wavelength"}, "values": {"refractive index": 3.88}, "details": {"refractive index": "a mean over directions, with 3.14 along a, 4.25 along b and 4.14 along c of the calculated Pnma cell"}, "vCPU_hours": 4.2, "longest_run": "r²SCAN DFPT permittivity and Born charges with their ground state (20 atoms, 40 k-points, 960-point k-mesh for the field's response in a reduced basis): 16 min on 16 vCPUs (AMD EPYC)"}], "hybrid functionals": [{"method": "r²SCAN+rVV10 with independent particles and HSE06's gap, at long wavelengths", "program": "dft", "structure_from": "r²SCAN+rVV10", "calculation": "an absorption spectrum", "qualified_as": {"refractive index": "a mean over directions; not at the measured wavelength"}, "values": {"refractive index": 3.89}, "vCPU_hours": 3.9, "longest_run": "r²SCAN+rVV10 single point with independent-particle optics (20 atoms, 32 k-points, 99 empty bands): 20 min on 4 vCPUs (Intel Xeon)"}], "GW and the Bethe–Salpeter equation": [{"method": "r²SCAN+rVV10 with independent particles and G₀W₀'s gap, at long wavelengths", "program": "dft", "structure_from": "r²SCAN+rVV10", "calculation": "an absorption spectrum", "qualified_as": {"refractive index": "a mean over directions; not at the measured wavelength"}, "notes": ["A shift to G₀W₀'s gap, with no excitons to draw the absorption back down, tends to make the index and its dispersion too low, most where the gap is wide."], "values": {"refractive index": 3.87}, "vCPU_hours": 62, "longest_run": "G₀W₀@r²SCAN quasiparticle energies with their ground state (20 atoms, 12 k-points, 1,418 bands, 100 eV screening cutoff): 55 min on 16 vCPUs (AMD EPYC)"}]}, "without_a_value": [{"methods": ["a repeat of the dielectric response, on r²SCAN+rVV10"], "why": "It ran, and gave no value of this that we count. Its report says: The second code's response to finite fields didn't converge."}, {"methods": ["the dielectric response, on HSE06"], "why": "It ran, and gave no value of this that we count. Its report says: This tool's values are printed only as calculated, and are too unsure to count as results. The response to a field didn't converge with the k-points of our usual mesh, and a run on a finer one gave no result. "}, {"methods": ["the dielectric response, on HSE06+D3", "the dielectric response, on HSEsol", "the electrons' response (functional: hse06)"], "why": "It ran, and gave no value of this that we count. Its report says: This tool's values are printed only as calculated, and are too unsure to count as results. The response to a field didn't converge with the k-points of our usual mesh, and no finer one was run."}, {"methods": ["the dielectric response, on PBE0"], "why": "It ran, and gave no value of this that we count. Its report says: This tool's values are printed only as calculated, and are too unsure to count as results. The response to a field didn't converge with the k-points of our usual mesh, and a run on a finer one gave no result. "}, {"methods": ["the dielectric response, on B3LYP"], "why": "It ran, and gave no value of this that we count. Its report says: This tool's values are printed only as calculated, and are too unsure to count as results. The response to a field didn't converge with the k-points of our usual mesh, and a run on a finer one gave no result. "}, {"methods": ["the dielectric response, on r²SCANh"], "why": "It ran, and gave no value of this that we count. Its report says: This tool's values are printed only as calculated, and are too unsure to count as results. The response to a field didn't converge with the k-points of our usual mesh, and a run on a finer one gave no result. "}, {"methods": ["the dielectric response, on r²SCAN0"], "why": "It ran, and gave no value of this that we count. Its report says: This tool's values are printed only as calculated, and are too unsure to count as results. The response to a field didn't converge with the k-points of our usual mesh, and a run on a finer one gave no result. "}], "notes_on_the_results": {"notes_on_several_methods": [{"methods": ["PBE, of the electrons alone, at long wavelengths", "PBEsol, of the electrons alone, at long wavelengths", "RPBE, of the electrons alone, at long wavelengths", "r²SCAN+D3, of the electrons alone, at long wavelengths", "r²SCAN, of the electrons alone, at long wavelengths"], "note": "The lowest frequency is too near zero to tell whether the crystal would distort, since for such a vibration a real one under 20 cm⁻¹ can't be told from an imaginary one."}]}}